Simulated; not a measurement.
{"formula": "Mg2Cu", "space_group": "Fddd", "property": "formation and cohesive energy", "units": {"formation energy": "eV per atom", "cohesive energy": "eV per atom"}, "notes": ["A measured enthalpy of formation is usually for about 298 K, and from the elements in their standard states. It includes zero-point motion and the heat that the compound and its elements take up from 0 K, which a calculated formation energy leaves out.", "The measured volume is a single paper's, mostly at room temperature, and other papers' can differ from it by 1 or 2%.", "The starting structure is a measured one from the Crystallography Open Database, with 12 atoms in the primitive cell.", "A method without structure_from relaxed the crystal itself. Its time sums all of its runs on this crystal, with any search of magnetic orders. A method with structure_from starts from that ground state, whose runs its time leaves out, and so does one with relaxed_again_from, which then relaxes the crystal by its own method. Runs on elements and free atoms, which many crystals share, are mostly left out too. Machines differ, so like runs' times can differ severalfold. K-points are counted before symmetry."], "measured": [{"quantity": "enthalpy of formation", "value": -0.099, "conditions": "by calorimetry, taken here to be of the form with space group Fddd", "source": "quoted by Mezbahul-Islam et al., Journal of Materials, 2014"}, {"quantity": "cohesive energy", "value": 2.28, "conditions": "as an enthalpy, which we made from the first enthalpy of formation above and the elements' measured enthalpies of atomisation at 298 K", "source": "for the elements, Cox et al., CODATA Key Values for Thermodynamics, 1989", "remark": "Vibrations, and the free atoms' spin–orbit coupling, usually put such a value below the cohesive energy that is calculated without them, most of all with light or with heavy elements."}], "calculated": {"learned potentials": [{"method": "MACE-MPA-0 (a learned potential that was trained on PBE), at its own relaxed structure and not DFT's", "program": "UPET 0.3.1; MACE 0.3.16; ASE 3.30", "values": {"formation energy": -0.108}, "minus_measured": {"formation energy": -0.009}, "vCPU_hours": 0.62, "longest_run": "The learned potentials MACE-MPA-0, PET-MAD, PET-OMat and PET-OMATPES, relaxation in each (24 atoms): 34 s on 4 vCPUs (AMD EPYC)", "time_is_shared_with": ["PET-MAD", "PET-OMATPES", "PET-OMat"]}, {"method": "PET-MAD (a learned potential that was trained on r²SCAN), at its own relaxed structure and not DFT's", "program": "UPET 0.3.1; MACE 0.3.16; ASE 3.30", "values": {"formation energy": -0.097}, "minus_measured": {"formation energy": 0.002}, "vCPU_hours": 0.62, "longest_run": "The learned potentials MACE-MPA-0, PET-MAD, PET-OMat and PET-OMATPES, relaxation in each (24 atoms): 34 s on 4 vCPUs (AMD EPYC)", "time_is_shared_with": ["PET-OMATPES", "PET-OMat", "MACE-MPA-0"]}, {"method": "PET-OMat (a learned potential that was trained on PBE), at its own relaxed structure and not DFT's", "program": "UPET 0.3.1; MACE 0.3.16; ASE 3.30", "values": {"formation energy": -0.114}, "minus_measured": {"formation energy": -0.015}, "vCPU_hours": 0.62, "longest_run": "The learned potentials MACE-MPA-0, PET-MAD, PET-OMat and PET-OMATPES, relaxation in each (24 atoms): 34 s on 4 vCPUs (AMD EPYC)", "time_is_shared_with": ["PET-MAD", "PET-OMATPES", "MACE-MPA-0"]}, {"method": "PET-OMATPES (a learned potential that was trained on r²SCAN), at its own relaxed structure and not DFT's", "program": "UPET 0.3.1; MACE 0.3.16; ASE 3.30", "values": {"formation energy": -0.094}, "minus_measured": {"formation energy": 0.005}, "vCPU_hours": 0.62, "longest_run": "The learned potentials MACE-MPA-0, PET-MAD, PET-OMat and PET-OMATPES, relaxation in each (24 atoms): 34 s on 4 vCPUs (AMD EPYC)", "time_is_shared_with": ["PET-MAD", "PET-OMat", "MACE-MPA-0"]}], "the local density approximation": [{"method": "LDA", "program": "our DFT code", "notes": ["Its PAW files were made for PBE, and in tests two programs' LDA formation energies typically differed by 0.01 eV per atom, and by 0.02 in oxides."], "values": {"formation energy": -0.107}, "minus_measured": {"formation energy": -0.008}, "volume_above_measured_percent": -7.6, "vCPU_hours": 0.36, "longest_run": "Our DFT code, LDA single point (12 atoms, 448 k-points): 38 s on 4 vCPUs (Intel Xeon)"}], "GGAs": [{"method": "AM05", "program": "VASP 6.6.1", "values": {"formation energy": -0.074}, "minus_measured": {"formation energy": 0.025}, "volume_above_measured_percent": -2.8}, {"method": "BLYP", "program": "our DFT code", "values": {"formation energy": -0.187}, "minus_measured": {"formation energy": -0.088}, "volume_above_measured_percent": 2.6, "vCPU_hours": 0.26, "longest_run": "Our DFT code, BLYP single point (12 atoms, 160 k-points, spin-polarised, light settings): 23 s on 4 vCPUs (Intel Xeon)"}, {"method": "PBE", "program": "VASP 6.6.1", "values": {"formation energy": -0.114}, "minus_measured": {"formation energy": -0.015}, "volume_above_measured_percent": 0.0}, {"method": "PBE", "program": "our DFT code", "values": {"formation energy": -0.115}, "minus_measured": {"formation energy": -0.016}, "volume_above_measured_percent": 0.0, "vCPU_hours": 0.2, "longest_run": "Our DFT code, PBE single point (12 atoms, 48 k-points, spin-polarised): 23 s on 4 vCPUs (Intel Xeon)"}, {"method": "PBEsol", "program": "our DFT code", "values": {"formation energy": -0.095}, "minus_measured": {"formation energy": 0.004}, "volume_above_measured_percent": -3.4, "vCPU_hours": 0.29, "longest_run": "Our DFT code, PBEsol single point with band energies (12 atoms, 256 k-points, bands at 184 k-points): 24 s on 16 vCPUs (Intel Xeon)"}, {"method": "PBEsol", "program": "VASP 6.6.1", "values": {"formation energy": -0.095}, "minus_measured": {"formation energy": 0.004}, "volume_above_measured_percent": -3.3}, {"method": "revPBE", "program": "our DFT code", "values": {"formation energy": -0.113}, "minus_measured": {"formation energy": -0.014}, "volume_above_measured_percent": 2.9, "vCPU_hours": 0.23, "longest_run": "Our DFT code, revPBE single point (12 atoms, 189 k-points, spin-polarised, light settings): 23 s on 4 vCPUs (Intel Xeon)"}, {"method": "RPBE", "program": "our DFT code", "values": {"formation energy": -0.114}, "minus_measured": {"formation energy": -0.015}, "volume_above_measured_percent": 3.7, "vCPU_hours": 0.19, "longest_run": "Our DFT code, RPBE single point (12 atoms, 48 k-points, spin-polarised): 23 s on 4 vCPUs (Intel Xeon)"}], "GGAs with dispersion forces": [{"method": "BEEF-vdW", "program": "VASP 6.6.1", "values": {"formation energy": -0.11}, "minus_measured": {"formation energy": -0.011}, "volume_above_measured_percent": 2.1}, {"method": "optB86b-vdW", "program": "VASP 6.6.1", "values": {"formation energy": -0.107}, "minus_measured": {"formation energy": -0.008}, "volume_above_measured_percent": -1.8}, {"method": "optB88-vdW", "program": "VASP 6.6.1", "values": {"formation energy": -0.139}, "minus_measured": {"formation energy": -0.04}, "volume_above_measured_percent": -1.2}, {"method": "PBE+D3", "program": "our DFT code", "values": {"formation energy": -0.095}, "minus_measured": {"formation energy": 0.004}, "volume_above_measured_percent": -5.7, "vCPU_hours": 0.35, "longest_run": "Our DFT code, PBE+D3 single point (12 atoms, 448 k-points): 38 s on 4 vCPUs (Intel Xeon)"}, {"method": "rev-vdW-DF2", "program": "VASP 6.6.1", "values": {"formation energy": -0.115}, "minus_measured": {"formation energy": -0.016}, "volume_above_measured_percent": -1.5}, {"method": "revPBE+D3", "program": "our DFT code", "values": {"formation energy": -0.073}, "minus_measured": {"formation energy": 0.026}, "volume_above_measured_percent": -8.2, "vCPU_hours": 0.25, "longest_run": "Our DFT code, revPBE+D3 single point (12 atoms, 448 k-points): 38 s on 4 vCPUs (Intel Xeon)"}, {"method": "rVV10", "program": "VASP 6.6.1", "values": {"formation energy": -0.111}, "minus_measured": {"formation energy": -0.012}, "volume_above_measured_percent": -0.2}, {"method": "vdW-DF-cx", "program": "VASP 6.6.1", "values": {"formation energy": -0.09}, "minus_measured": {"formation energy": 0.009}, "volume_above_measured_percent": -1.8}, {"method": "vdW-DF2", "program": "VASP 6.6.1", "values": {"formation energy": -0.167}, "minus_measured": {"formation energy": -0.068}, "volume_above_measured_percent": 3.9}, {"method": "vdW-DF3-opt2", "program": "VASP 6.6.1", "values": {"formation energy": -0.114}, "minus_measured": {"formation energy": -0.015}, "volume_above_measured_percent": -2.1}, {"method": "BEEF-vdW, with its ensemble's spread", "program": "VASP 6.6.1", "relaxed_again_from": "r²SCAN", "uncertainty_of_the_calculation": {"formation energy": 0.06}, "values": {"formation energy": -0.11}, "minus_measured": {"formation energy": -0.011}}], "meta-GGAs": [{"method": "LAK", "program": "VASP 6.6.1", "values": {"formation energy": -0.083}, "minus_measured": {"formation energy": 0.016}, "volume_above_measured_percent": -0.7}, {"method": "MS2", "program": "VASP 6.6.1", "values": {"formation energy": -0.084}, "minus_measured": {"formation energy": 0.015}, "volume_above_measured_percent": -3.0}, {"method": "OFR2", "program": "VASP 6.6.1", "notes": ["In our tests this functional took one or more elements, which it isn't run on, to energies that seem too low by over 0.1 eV per atom. A compound could do the same."], "values": {"formation energy": -0.084}, "minus_measured": {"formation energy": 0.015}, "volume_above_measured_percent": -4.7}, {"method": "revTPSS", "program": "VASP 6.6.1", "notes": ["In our tests this functional took one or more elements, which it isn't run on, to energies that seem too low by over 0.1 eV per atom. A compound could do the same."], "values": {"formation energy": -0.057}, "minus_measured": {"formation energy": 0.042}, "volume_above_measured_percent": -2.9}, {"method": "r²SCAN", "program": "our DFT code", "values": {"formation energy": -0.095, "cohesive energy": 2.53}, "minus_measured": {"formation energy": 0.004, "cohesive energy": 0.25}, "volume_above_measured_percent": -2.7, "vCPU_hours": 0.33, "longest_run": "Our DFT code, r²SCAN single point (12 atoms, 189 k-points, spin-polarised, light settings): 30 s on 4 vCPUs (Intel Xeon)"}, {"method": "r²SCAN", "program": "VASP 6.6.1", "values": {"formation energy": -0.098, "cohesive energy": 2.54}, "minus_measured": {"formation energy": 0.001, "cohesive energy": 0.26}, "volume_above_measured_percent": -3.1}, {"method": "r²SCAN", "program": "ABINIT 10.8.3", "values": {"formation energy": -0.097}, "minus_measured": {"formation energy": 0.002}, "volume_above_measured_percent": -2.4}, {"method": "r²SCAN+D3", "program": "our DFT code", "values": {"formation energy": -0.086}, "minus_measured": {"formation energy": 0.013}, "volume_above_measured_percent": -5.2, "vCPU_hours": 0.29, "longest_run": "Our DFT code, r²SCAN+D3 single point (12 atoms, 189 k-points, spin-polarised, light settings): 27 s on 4 vCPUs (Intel Xeon)"}, {"method": "r²SCAN+D4", "program": "our DFT code", "values": {"formation energy": -0.071}, "minus_measured": {"formation energy": 0.028}, "volume_above_measured_percent": -3.5, "vCPU_hours": 0.24, "longest_run": "Our DFT code, r²SCAN+D4 single point (12 atoms, 189 k-points, spin-polarised, light settings): 29 s on 4 vCPUs (Intel Xeon)"}, {"method": "r²SCAN+rVV10", "program": "our DFT code", "values": {"formation energy": -0.079, "cohesive energy": 2.67}, "minus_measured": {"formation energy": 0.02, "cohesive energy": 0.39}, "volume_above_measured_percent": -3.4, "vCPU_hours": 0.33, "longest_run": "Our DFT code, r²SCAN+rVV10 single point (12 atoms, 48 k-points, spin-polarised): 28 s on 4 vCPUs (Intel Xeon)"}, {"method": "SCAN", "program": "VASP 6.6.1", "values": {"formation energy": -0.171}, "minus_measured": {"formation energy": -0.072}, "volume_above_measured_percent": -4.1}], "hybrid functionals": [{"method": "B3LYP", "program": "our DFT code", "values": {"formation energy": -0.177}, "minus_measured": {"formation energy": -0.078}, "volume_above_measured_percent": 1.3, "vCPU_hours": 1.9, "longest_run": "Our DFT code, B3LYP relaxation (12 atoms, 75 k-points, 4 steps): 5.6 min on 16 vCPUs (AMD EPYC)"}, {"method": "HSE06", "program": "our DFT code", "values": {"formation energy": -0.111}, "minus_measured": {"formation energy": -0.012}, "volume_above_measured_percent": 0.2, "vCPU_hours": 1.7, "longest_run": "Our DFT code, HSE06 relaxation (12 atoms, 75 k-points, 4 steps): 4.8 min on 16 vCPUs (AMD EPYC)"}, {"method": "HSE06+D3", "program": "our DFT code", "values": {"formation energy": -0.09}, "minus_measured": {"formation energy": 0.009}, "volume_above_measured_percent": -7.0, "vCPU_hours": 1.2, "longest_run": "Our DFT code, HSE06+D3 relaxation (12 atoms, 75 k-points, 4 steps): 3.4 min on 16 vCPUs (AMD EPYC)"}, {"method": "HSEsol", "program": "our DFT code", "values": {"formation energy": -0.103}, "minus_measured": {"formation energy": -0.004}, "volume_above_measured_percent": -2.4, "vCPU_hours": 1.0, "longest_run": "Our DFT code, HSEsol relaxation (12 atoms, 75 k-points, 4 steps): 2.5 min on 16 vCPUs (AMD EPYC)"}, {"method": "PBE0", "program": "our DFT code", "values": {"formation energy": -0.112}, "minus_measured": {"formation energy": -0.013}, "volume_above_measured_percent": 0.0, "vCPU_hours": 1.2, "longest_run": "Our DFT code, PBE0 relaxation (12 atoms, 75 k-points, 4 steps): 3.4 min on 16 vCPUs (AMD EPYC)"}, {"method": "r²SCAN0", "program": "our DFT code", "values": {"formation energy": -0.114}, "minus_measured": {"formation energy": -0.015}, "volume_above_measured_percent": -1.7, "vCPU_hours": 1.0, "longest_run": "Our DFT code, r²SCAN0 relaxation (12 atoms, 75 k-points, 4 steps): 2.5 min on 16 vCPUs (AMD EPYC)"}, {"method": "r²SCANh", "program": "our DFT code", "values": {"formation energy": -0.104}, "minus_measured": {"formation energy": -0.005}, "volume_above_measured_percent": -2.3, "vCPU_hours": 1.4, "longest_run": "Our DFT code, r²SCANh relaxation (12 atoms, 75 k-points, 4 steps): 3.9 min on 16 vCPUs (Intel Xeon)"}], "the RPA": [{"method": "RPA", "program": "VASP 6.6.1", "structure_from": "r²SCAN", "uncertainty_of_the_calculation": {"formation energy": 0.03, "cohesive energy": 0.06}, "notes": ["The RPA's orbitals, r²SCAN's and not PBEsol's, were chosen here partly because they matched measured energies and volumes slightly better, in tests that may have included this crystal."], "values": {"formation energy": -0.1, "cohesive energy": 2.1}, "minus_measured": {"formation energy": 0.0, "cohesive energy": -0.18}}]}, "without_a_value": [{"methods": ["r²SCAN-L in VASP"], "why": "It gave no result. The electrons did not reach self-consistency."}, {"methods": ["AFQMC on cohesion, on r²SCAN in our DFT code"], "why": "Our set-up doesn't run it: As it's set up here, AFQMC walks closed shells at one k-point, so it takes only an insulator without moments, and this crystal isn't one."}, {"methods": ["diffusion Monte Carlo on cohesion, on r²SCAN in our DFT code"], "why": "Our set-up doesn't run it: As it's set up here, diffusion Monte Carlo takes only an insulator without moments, and this crystal isn't one."}]}